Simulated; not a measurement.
{"formula": "LiZnNbO4", "space_group": "P4_322", "property": "permittivity and refractive index", "units": {}, "notes": ["A static permittivity can change greatly with temperature where a phonon is soft.", "The starting structure is a measured one from the Crystallography Open Database, with 28 atoms in the primitive cell.", "A method without structure_from relaxed the crystal itself. Its time sums all of its runs on this crystal, with any search of magnetic orders. A method with structure_from starts from that ground state, whose runs its time leaves out, and so does one with relaxed_again_from, which then relaxes the crystal by its own method. Runs on elements and free atoms, which many crystals share, are mostly left out too. Machines differ, so like runs' times can differ severalfold. K-points are counted before symmetry."], "notes_on_several_methods": [{"methods": ["B3LYP", "HSE06", "HSE06+D3", "HSEsol", "PBE0", "r²SCAN0", "r²SCANh"], "note": "The force constants come from a coarser k-mesh than usual, and are corrected by the change that r²SCAN shows between the two."}, {"methods": ["B3LYP", "HSE06", "HSE06+D3", "HSEsol", "PBE0", "r²SCAN0", "r²SCANh"], "note": "Those differ slightly, which adds to the error of any difference between the runs, and can by itself fail a check."}], "caution": "Some of these results are doubtful; see the notes after them.", "measured": [{"quantity": "static permittivity", "value": 14.6, "conditions": "roughly, by microwave resonance, on a dense ceramic", "source": "Pang and Zhou, Materials Letters, 2010"}], "calculated": {"the local density approximation": [{"method": "LDA", "program": "our DFT code", "structure_from": "LDA", "calculation": "the dielectric response", "caution": "Some of these results are doubtful; see the notes after them.", "values": {"static permittivity": 16.2}, "details": {"static permittivity": "a mean over directions, with 14.4 along a and 19.7 along c of the calculated P4_322 cell"}, "minus_measured": {"static permittivity": 1.6}, "vCPU_hours": 0.17, "longest_run": "Our DFT code, LDA DFPT Γ-point phonons, permittivity and Born charges with their ground state (28 atoms, 36 k-points, further k-points of its own for the field's response): 39 s on 16 vCPUs (AMD EPYC)", "notes_on_the_results": {"notes": ["The k-mesh may be coarse for the vibrations. It wasn't refined further, since a small error in their forces would change the static permittivity by under 4%."]}}], "GGAs": [{"method": "BLYP", "program": "our DFT code", "structure_from": "BLYP", "calculation": "the dielectric response", "values": {"static permittivity": 20.8}, "details": {"static permittivity": "a mean over directions, with 16.6 along a and 29.1 along c of the calculated P4_322 cell"}, "minus_measured": {"static permittivity": 6.2}, "vCPU_hours": 0.44, "longest_run": "Our DFT code, BLYP DFPT Γ-point phonons, permittivity and Born charges with their ground state (28 atoms, 54 k-points, further k-points of its own for the field's response): 99 s on 16 vCPUs (Intel Xeon)"}, {"method": "PBE", "program": "our DFT code", "structure_from": "PBE", "calculation": "the dielectric response", "values": {"static permittivity": 18.6}, "details": {"static permittivity": "a mean over directions, with 16 along a and 23.7 along c of the calculated P4_322 cell"}, "minus_measured": {"static permittivity": 4.0}, "vCPU_hours": 0.97, "longest_run": "Our DFT code, PBE DFPT Γ-point phonons, permittivity and Born charges with their ground state (28 atoms, 36 k-points, 144-point k-mesh for the field's response in a reduced basis): 3.6 min on 16 vCPUs (AMD EPYC)"}, {"method": "PBEsol", "program": "our DFT code", "structure_from": "PBEsol", "calculation": "the dielectric response", "caution": "Some of these results are doubtful; see the notes after them.", "values": {"static permittivity": 17.0}, "details": {"static permittivity": "a mean over directions, with 15 along a and 20.9 along c of the calculated P4_322 cell"}, "minus_measured": {"static permittivity": 2.4}, "vCPU_hours": 0.16, "longest_run": "Our DFT code, PBEsol DFPT Γ-point phonons, permittivity and Born charges with their ground state (28 atoms, 36 k-points, further k-points of its own for the field's response): 37 s on 16 vCPUs (AMD EPYC)", "notes_on_the_results": {"notes": ["The k-mesh may be coarse for the vibrations. It wasn't refined further, since a small error in their forces would change the static permittivity by under 4%."]}}, {"method": "revPBE", "program": "our DFT code", "structure_from": "revPBE", "calculation": "the dielectric response", "values": {"static permittivity": 19.5}, "details": {"static permittivity": "a mean over directions, with 16.6 along a and 25.3 along c of the calculated P4_322 cell"}, "minus_measured": {"static permittivity": 4.9}, "vCPU_hours": 0.31, "longest_run": "Our DFT code, revPBE DFPT Γ-point phonons, permittivity and Born charges with their ground state (28 atoms, 36 k-points, further k-points of its own for the field's response): 70 s on 16 vCPUs (Intel Xeon)"}, {"method": "RPBE", "program": "our DFT code", "structure_from": "RPBE", "calculation": "the dielectric response", "values": {"static permittivity": 19.9}, "details": {"static permittivity": "a mean over directions, with 16.9 along a and 26 along c of the calculated P4_322 cell"}, "minus_measured": {"static permittivity": 5.3}, "vCPU_hours": 0.22, "longest_run": "Our DFT code, RPBE DFPT Γ-point phonons, permittivity and Born charges with their ground state (28 atoms, 54 k-points, further k-points of its own for the field's response): 49 s on 16 vCPUs (AMD EPYC)"}], "GGAs with dispersion forces": [{"method": "PBE+D3", "program": "our DFT code", "structure_from": "PBE+D3", "calculation": "the dielectric response", "values": {"static permittivity": 17.3}, "details": {"static permittivity": "a mean over directions, with 15.2 along a and 21.6 along c of the calculated P4_322 cell"}, "minus_measured": {"static permittivity": 2.7}, "vCPU_hours": 1.6, "longest_run": "Our DFT code, PBE+D3 DFPT Γ-point phonons, permittivity and Born charges with their ground state (28 atoms, 36 k-points, 144-point k-mesh for the field's response in a reduced basis): 6.1 min on 16 vCPUs (Intel Xeon)"}, {"method": "revPBE+D3", "program": "our DFT code", "structure_from": "revPBE+D3", "calculation": "the dielectric response", "caution": "Some of these results are doubtful; see the notes after them.", "values": {"static permittivity": 17.1}, "details": {"static permittivity": "a mean over directions, with 15 along a and 21.1 along c of the calculated P4_322 cell"}, "minus_measured": {"static permittivity": 2.5}, "vCPU_hours": 0.19, "longest_run": "Our DFT code, revPBE+D3 DFPT Γ-point phonons, permittivity and Born charges with their ground state (28 atoms, 36 k-points, further k-points of its own for the field's response): 43 s on 16 vCPUs (AMD EPYC)", "notes_on_the_results": {"notes": ["The k-mesh may be coarse for the vibrations. It wasn't refined further, since a small error in their forces would change the static permittivity by under 4%."]}}], "meta-GGAs": [{"method": "r²SCAN", "program": "our DFT code", "structure_from": "r²SCAN", "calculation": "the dielectric response", "values": {"static permittivity": 16.2}, "details": {"static permittivity": "a mean over directions, with 14.3 along a and 20 along c of the calculated P4_322 cell"}, "minus_measured": {"static permittivity": 1.6}, "vCPU_hours": 0.33, "longest_run": "Our DFT code, r²SCAN DFPT Γ-point phonons, permittivity and Born charges with their ground state (28 atoms, 36 k-points, further k-points of its own for the field's response): 75 s on 16 vCPUs (AMD EPYC)"}, {"method": "r²SCAN", "program": "VASP 6.6.1", "structure_from": "r²SCAN", "calculation": "the dielectric response", "notes": ["VASP calculated the response to a field from finite fields, and the vibrations at Γ from displacements in r²SCAN, for the crystal as our DFT code relaxed it."], "values": {"static permittivity": 15.9}, "details": {"static permittivity": "a mean over directions, with 13.9 along a and 20 along c of the calculated P4_322 cell"}, "minus_measured": {"static permittivity": 1.3}}, {"method": "r²SCAN+D3", "program": "our DFT code", "structure_from": "r²SCAN+D3", "calculation": "the dielectric response", "values": {"static permittivity": 15.8}, "details": {"static permittivity": "a mean over directions, with 14 along a and 19.3 along c of the calculated P4_322 cell"}, "minus_measured": {"static permittivity": 1.2}, "vCPU_hours": 0.41, "longest_run": "Our DFT code, r²SCAN+D3 DFPT Γ-point phonons, permittivity and Born charges with their ground state (28 atoms, 36 k-points, further k-points of its own for the field's response): 92 s on 16 vCPUs (Intel Xeon)"}, {"method": "r²SCAN+D4", "program": "our DFT code", "structure_from": "r²SCAN+D4", "calculation": "the dielectric response", "values": {"static permittivity": 16.0}, "details": {"static permittivity": "a mean over directions, with 14.2 along a and 19.6 along c of the calculated P4_322 cell"}, "minus_measured": {"static permittivity": 1.4}, "vCPU_hours": 0.88, "longest_run": "Our DFT code, r²SCAN+D4 finite-difference Γ-point phonons with their ground state (28 atoms, 36 k-points): 3.1 min on 16 vCPUs (Intel Xeon)"}, {"method": "r²SCAN+rVV10", "program": "our DFT code", "structure_from": "r²SCAN+rVV10", "calculation": "the dielectric response", "values": {"static permittivity": 15.8}, "details": {"static permittivity": "a mean over directions, with 14 along a and 19.2 along c of the calculated P4_322 cell"}, "minus_measured": {"static permittivity": 1.2}, "vCPU_hours": 0.51, "longest_run": "Our DFT code, r²SCAN+rVV10 finite-difference Γ-point phonons with their ground state (28 atoms, 36 k-points): 91 s on 16 vCPUs (AMD EPYC)"}], "hybrid functionals": [{"method": "B3LYP", "program": "our DFT code", "structure_from": "B3LYP", "calculation": "the dielectric response", "caution": "Some of these results are doubtful; see the notes after them.", "values": {"static permittivity": 18.0}, "details": {"static permittivity": "a mean over directions, with 14.9 along a and 24.3 along c of the calculated P4_322 cell"}, "minus_measured": {"static permittivity": 3.4}, "vCPU_hours": 7.0, "longest_run": "Our DFT code, B3LYP DFPT Γ-point phonons with their ground state (28 atoms, 18 k-points): 22 min on 16 vCPUs (AMD EPYC)"}, {"method": "HSE06", "program": "our DFT code", "structure_from": "HSE06", "calculation": "the dielectric response", "caution": "Some of these results are doubtful; see the notes after them.", "values": {"static permittivity": 16.3}, "details": {"static permittivity": "a mean over directions, with 14.3 along a and 20.4 along c of the calculated P4_322 cell"}, "minus_measured": {"static permittivity": 1.7}, "vCPU_hours": 3.7, "longest_run": "Our DFT code, HSE06 DFPT Γ-point phonons with their ground state (28 atoms, 18 k-points): 7.6 min on 16 vCPUs (AMD EPYC)"}, {"method": "HSE06+D3", "program": "our DFT code", "structure_from": "HSE06+D3", "calculation": "the dielectric response", "caution": "Some of these results are doubtful; see the notes after them.", "values": {"static permittivity": 15.2}, "details": {"static permittivity": "a mean over directions, with 13.5 along a and 18.5 along c of the calculated P4_322 cell"}, "minus_measured": {"static permittivity": 0.6}, "vCPU_hours": 4.4, "longest_run": "Our DFT code, HSE06 DFPT permittivity and Born charges with their ground state (28 atoms, 8 k-points): 8.6 min on 16 vCPUs (Intel Xeon)"}, {"method": "HSEsol", "program": "our DFT code", "structure_from": "HSEsol", "calculation": "the dielectric response", "caution": "Some of these results are doubtful; see the notes after them.", "values": {"static permittivity": 15.3}, "details": {"static permittivity": "a mean over directions, with 13.6 along a and 18.6 along c of the calculated P4_322 cell"}, "minus_measured": {"static permittivity": 0.7}, "vCPU_hours": 6.1, "longest_run": "Our DFT code, HSEsol DFPT Γ-point phonons with their ground state (28 atoms, 18 k-points): 17 min on 16 vCPUs (AMD EPYC)"}, {"method": "PBE0", "program": "our DFT code", "structure_from": "PBE0", "calculation": "the dielectric response", "caution": "Some of these results are doubtful; see the notes after them.", "values": {"static permittivity": 16.2}, "details": {"static permittivity": "a mean over directions, with 14.2 along a and 20.2 along c of the calculated P4_322 cell"}, "minus_measured": {"static permittivity": 1.6}, "vCPU_hours": 7.1, "longest_run": "Our DFT code, PBE0 DFPT Γ-point phonons with their ground state (28 atoms, 18 k-points): 20 min on 16 vCPUs (AMD EPYC)"}, {"method": "r²SCAN0", "program": "our DFT code", "structure_from": "r²SCAN0", "calculation": "the dielectric response", "caution": "Some of these results are doubtful; see the notes after them.", "values": {"static permittivity": 15.0}, "details": {"static permittivity": "a mean over directions, with 13.3 along a and 18.3 along c of the calculated P4_322 cell"}, "minus_measured": {"static permittivity": 0.4}, "vCPU_hours": 6.6, "longest_run": "Our DFT code, r²SCAN0 DFPT Γ-point phonons with their ground state (28 atoms, 18 k-points): 20 min on 16 vCPUs (AMD EPYC)"}, {"method": "r²SCANh", "program": "our DFT code", "structure_from": "r²SCANh", "calculation": "the dielectric response", "caution": "Some of these results are doubtful; see the notes after them.", "values": {"static permittivity": 15.7}, "details": {"static permittivity": "a mean over directions, with 13.9 along a and 19.2 along c of the calculated P4_322 cell"}, "minus_measured": {"static permittivity": 1.1}, "vCPU_hours": 9.3, "longest_run": "Our DFT code, r²SCANh DFPT Γ-point phonons with their ground state (28 atoms, 18 k-points): 29 min on 16 vCPUs (Intel Xeon)"}]}, "notes_on_the_results": {"notes_on_several_methods": [{"methods": ["B3LYP", "HSE06", "HSE06+D3", "HSEsol", "PBE0", "r²SCAN0", "r²SCANh"], "note": "The field's k-mesh was a little too coarse. So the response is corrected by two thirds of the change that r²SCAN shows from that mesh to a converged one, since HSE06's electronic permittivity changed by about that share in our tests."}]}}